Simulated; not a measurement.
{"formula": "Lu5Si3", "space_group": "P6_3/mcm", "property": "cell", "units": {"volume": "Å³ per atom", "a": "Å", "c": "Å"}, "notes": ["The measured volume is a single paper's, mostly at room temperature, and other papers' can differ from it by 1 or 2%.", "A calculated cell leaves out zero-point and thermal expansion, unless its method names them.", "The starting structure is a measured one from the Crystallography Open Database, with 16 atoms in the primitive cell.", "A method without structure_from relaxed the crystal itself. Its time sums all of its runs on this crystal, with any search of magnetic orders. A method with structure_from starts from that ground state, whose runs its time leaves out, and so does one with relaxed_again_from, which then relaxes the crystal by its own method. Runs on elements and free atoms, which many crystals share, are mostly left out too. Machines differ, so like runs' times can differ severalfold. K-points are counted before symmetry."], "measured": [{"quantity": "volume", "value": 22.35, "conditions": "at an unlisted temperature", "source": "Zeitschrift für Naturforschung B 59, 969, 2004; COD 7222809"}, {"quantity": "a", "value": 8.2, "conditions": "at an unlisted temperature", "source": "Zeitschrift für Naturforschung B 59, 969, 2004; COD 7222809"}, {"quantity": "c", "value": 6.142, "conditions": "at an unlisted temperature", "source": "Zeitschrift für Naturforschung B 59, 969, 2004; COD 7222809"}], "calculated": {"learned potentials": [{"method": "MACE-MPA-0 (a learned potential that was trained on PBE), at its own relaxed structure and not DFT's", "program": "UPET 0.3.1; MACE 0.3.16; ASE 3.30", "calculation": "a look by learned potentials", "values": {"volume": 22.83}, "minus_measured": {"volume": 0.48}, "vCPU_hours": 0.43, "longest_run": "The learned potentials MACE-MPA-0, PET-MAD, PET-OMat and PET-OMATPES, relaxation in each (36 atoms): 69 s on 4 vCPUs (AMD EPYC)", "time_is_shared_with": ["PET-MAD", "PET-OMATPES", "PET-OMat"]}, {"method": "PET-MAD (a learned potential that was trained on r²SCAN), at its own relaxed structure and not DFT's", "program": "UPET 0.3.1; MACE 0.3.16; ASE 3.30", "calculation": "a look by learned potentials", "values": {"volume": 22.15}, "minus_measured": {"volume": -0.2}, "vCPU_hours": 0.43, "longest_run": "The learned potentials MACE-MPA-0, PET-MAD, PET-OMat and PET-OMATPES, relaxation in each (36 atoms): 69 s on 4 vCPUs (AMD EPYC)", "time_is_shared_with": ["PET-OMATPES", "PET-OMat", "MACE-MPA-0"]}, {"method": "PET-OMat (a learned potential that was trained on PBE), at its own relaxed structure and not DFT's", "program": "UPET 0.3.1; MACE 0.3.16; ASE 3.30", "calculation": "a look by learned potentials", "values": {"volume": 22.59}, "minus_measured": {"volume": 0.24}, "vCPU_hours": 0.43, "longest_run": "The learned potentials MACE-MPA-0, PET-MAD, PET-OMat and PET-OMATPES, relaxation in each (36 atoms): 69 s on 4 vCPUs (AMD EPYC)", "time_is_shared_with": ["PET-MAD", "PET-OMATPES", "MACE-MPA-0"]}, {"method": "PET-OMATPES (a learned potential that was trained on r²SCAN), at its own relaxed structure and not DFT's", "program": "UPET 0.3.1; MACE 0.3.16; ASE 3.30", "calculation": "a look by learned potentials", "values": {"volume": 22.33}, "minus_measured": {"volume": -0.02}, "vCPU_hours": 0.43, "longest_run": "The learned potentials MACE-MPA-0, PET-MAD, PET-OMat and PET-OMATPES, relaxation in each (36 atoms): 69 s on 4 vCPUs (AMD EPYC)", "time_is_shared_with": ["PET-MAD", "PET-OMat", "MACE-MPA-0"]}], "the local density approximation": [{"method": "LDA", "program": "our DFT code", "values": {"volume": 20.91, "a": 8.042, "c": 5.973}, "minus_measured": {"volume": -1.44, "a": -0.158, "c": -0.169}, "volume_above_measured_percent": -6.5, "vCPU_hours": 0.26, "longest_run": "Our DFT code, LDA single point (16 atoms, 150 k-points, spin-polarised, light settings): 37 s on 4 vCPUs (Intel Xeon)"}], "GGAs": [{"method": "AM05", "program": "VASP 6.6.1", "values": {"volume": 21.7, "a": 8.139, "c": 6.053}, "minus_measured": {"volume": -0.65, "a": -0.061, "c": -0.089}, "volume_above_measured_percent": -2.9}, {"method": "BLYP", "program": "our DFT code", "values": {"volume": 23.34, "a": 8.288, "c": 6.278}, "minus_measured": {"volume": 0.99, "a": 0.088, "c": 0.136}, "volume_above_measured_percent": 4.4, "vCPU_hours": 0.3, "longest_run": "Our DFT code, BLYP single point (16 atoms, 150 k-points, spin-polarised, light settings): 38 s on 4 vCPUs (Intel Xeon)"}, {"method": "PBE", "program": "VASP 6.6.1", "values": {"volume": 22.55, "a": 8.226, "c": 6.158}, "minus_measured": {"volume": 0.2, "a": 0.026, "c": 0.016}, "volume_above_measured_percent": 0.9}, {"method": "PBE", "program": "our DFT code", "values": {"volume": 22.45, "a": 8.214, "c": 6.148}, "minus_measured": {"volume": 0.1, "a": 0.014, "c": 0.006}, "volume_above_measured_percent": 0.4, "vCPU_hours": 0.26, "longest_run": "Our DFT code, PBE single point (16 atoms, 150 k-points, spin-polarised, light settings): 36 s on 4 vCPUs (Intel Xeon)"}, {"method": "PBEsol", "program": "our DFT code", "values": {"volume": 21.6, "a": 8.124, "c": 6.048}, "minus_measured": {"volume": -0.75, "a": -0.076, "c": -0.094}, "volume_above_measured_percent": -3.4, "vCPU_hours": 0.24, "longest_run": "Our DFT code, PBEsol single point (16 atoms, 150 k-points, spin-polarised, light settings): 35 s on 4 vCPUs (Intel Xeon)"}, {"method": "PBEsol", "program": "VASP 6.6.1", "values": {"volume": 21.69, "a": 8.135, "c": 6.056}, "minus_measured": {"volume": -0.66, "a": -0.065, "c": -0.086}, "volume_above_measured_percent": -3.0}, {"method": "revPBE", "program": "our DFT code", "values": {"volume": 22.92, "a": 8.264, "c": 6.202}, "minus_measured": {"volume": 0.57, "a": 0.064, "c": 0.06}, "volume_above_measured_percent": 2.6, "vCPU_hours": 0.28, "longest_run": "Our DFT code, revPBE single point (16 atoms, 150 k-points, spin-polarised, light settings): 39 s on 4 vCPUs (Intel Xeon)"}, {"method": "RPBE", "program": "our DFT code", "values": {"volume": 23.1, "a": 8.282, "c": 6.221}, "minus_measured": {"volume": 0.75, "a": 0.082, "c": 0.079}, "volume_above_measured_percent": 3.3, "vCPU_hours": 0.31, "longest_run": "Our DFT code, RPBE single point (16 atoms, 150 k-points, spin-polarised, light settings): 41 s on 4 vCPUs (Intel Xeon)"}], "GGAs with dispersion forces": [{"method": "BEEF-vdW", "program": "VASP 6.6.1", "values": {"volume": 22.48, "a": 8.219, "c": 6.148}, "minus_measured": {"volume": 0.13, "a": 0.019, "c": 0.006}, "volume_above_measured_percent": 0.6}, {"method": "optB86b-vdW", "program": "VASP 6.6.1", "values": {"volume": 22.03, "a": 8.172, "c": 6.095}, "minus_measured": {"volume": -0.32, "a": -0.028, "c": -0.047}, "volume_above_measured_percent": -1.4}, {"method": "optB88-vdW", "program": "VASP 6.6.1", "values": {"volume": 22.35, "a": 8.2, "c": 6.14}, "minus_measured": {"volume": 0.0, "a": 0.0, "c": -0.002}, "volume_above_measured_percent": 0.0}, {"method": "PBE+D3", "program": "our DFT code", "values": {"volume": 21.65, "a": 8.131, "c": 6.05}, "minus_measured": {"volume": -0.7, "a": -0.069, "c": -0.092}, "volume_above_measured_percent": -3.1, "vCPU_hours": 0.25, "longest_run": "Our DFT code, PBE+D3 single point (16 atoms, 150 k-points, spin-polarised, light settings): 32 s on 4 vCPUs (Intel Xeon)"}, {"method": "rev-vdW-DF2", "program": "VASP 6.6.1", "values": {"volume": 22.06, "a": 8.174, "c": 6.1}, "minus_measured": {"volume": -0.29, "a": -0.026, "c": -0.042}, "volume_above_measured_percent": -1.3}, {"method": "revPBE+D3", "program": "our DFT code", "values": {"volume": 21.43, "a": 8.111, "c": 6.018}, "minus_measured": {"volume": -0.92, "a": -0.089, "c": -0.124}, "volume_above_measured_percent": -4.1, "vCPU_hours": 0.26, "longest_run": "Our DFT code, revPBE+D3 single point (16 atoms, 150 k-points, spin-polarised, light settings): 36 s on 4 vCPUs (Intel Xeon)"}, {"method": "rVV10", "program": "VASP 6.6.1", "values": {"volume": 22.56, "a": 8.23, "c": 6.154}, "minus_measured": {"volume": 0.21, "a": 0.03, "c": 0.012}, "volume_above_measured_percent": 0.9}, {"method": "vdW-DF-cx", "program": "VASP 6.6.1", "values": {"volume": 21.79, "a": 8.149, "c": 6.062}, "minus_measured": {"volume": -0.56, "a": -0.051, "c": -0.08}, "volume_above_measured_percent": -2.5}, {"method": "vdW-DF2", "program": "VASP 6.6.1", "values": {"volume": 23.6, "a": 8.326, "c": 6.289}, "minus_measured": {"volume": 1.25, "a": 0.126, "c": 0.147}, "volume_above_measured_percent": 5.6}, {"method": "vdW-DF3-opt2", "program": "VASP 6.6.1", "values": {"volume": 21.95, "a": 8.163, "c": 6.086}, "minus_measured": {"volume": -0.4, "a": -0.037, "c": -0.056}, "volume_above_measured_percent": -1.8}], "meta-GGAs": [{"method": "LAK", "program": "VASP 6.6.1", "values": {"volume": 22.65, "a": 8.237, "c": 6.168}, "minus_measured": {"volume": 0.3, "a": 0.037, "c": 0.026}, "volume_above_measured_percent": 1.3}, {"method": "MS2", "program": "VASP 6.6.1", "values": {"volume": 21.87, "a": 8.158, "c": 6.07}, "minus_measured": {"volume": -0.48, "a": -0.042, "c": -0.072}, "volume_above_measured_percent": -2.2}, {"method": "OFR2", "program": "VASP 6.6.1", "values": {"volume": 21.88, "a": 8.146, "c": 6.091}, "minus_measured": {"volume": -0.47, "a": -0.054, "c": -0.051}, "volume_above_measured_percent": -2.1}, {"method": "r²SCAN", "program": "our DFT code", "values": {"volume": 22.24, "a": 8.187, "c": 6.13}, "minus_measured": {"volume": -0.11, "a": -0.013, "c": -0.012}, "volume_above_measured_percent": -0.5, "vCPU_hours": 1.1, "longest_run": "Our DFT code, r²SCAN single point (32 atoms, 108 k-points, spin-polarised, light settings): 65 s on 16 vCPUs (AMD EPYC)"}, {"method": "r²SCAN", "program": "VASP 6.6.1", "values": {"volume": 22.37, "a": 8.202, "c": 6.144}, "minus_measured": {"volume": 0.02, "a": 0.002, "c": 0.002}, "volume_above_measured_percent": 0.1}, {"method": "r²SCAN", "program": "ABINIT 10.8.3", "values": {"volume": 22.2, "a": 8.183, "c": 6.127}, "minus_measured": {"volume": -0.15, "a": -0.017, "c": -0.015}, "volume_above_measured_percent": -0.7}, {"method": "r²SCAN+D3", "program": "our DFT code", "values": {"volume": 21.88, "a": 8.15, "c": 6.084}, "minus_measured": {"volume": -0.47, "a": -0.05, "c": -0.058}, "volume_above_measured_percent": -2.1, "vCPU_hours": 1.6, "longest_run": "Our DFT code, r²SCAN+D3 single point (32 atoms, 75 k-points, spin-polarised, light settings): 83 s on 16 vCPUs (AMD EPYC)"}, {"method": "r²SCAN+D4", "program": "our DFT code", "values": {"volume": 22.07, "a": 8.169, "c": 6.11}, "minus_measured": {"volume": -0.28, "a": -0.031, "c": -0.032}, "volume_above_measured_percent": -1.3, "vCPU_hours": 1.3, "longest_run": "Our DFT code, r²SCAN+D4 single point (32 atoms, 108 k-points, spin-polarised, light settings): 1.7 min on 16 vCPUs (Intel Xeon)"}, {"method": "r²SCAN+rVV10", "program": "our DFT code", "values": {"volume": 22.0, "a": 8.164, "c": 6.097}, "minus_measured": {"volume": -0.35, "a": -0.036, "c": -0.045}, "volume_above_measured_percent": -1.6, "vCPU_hours": 1.3, "longest_run": "Our DFT code, r²SCAN+rVV10 single point (32 atoms, 75 k-points, spin-polarised, light settings): 71 s on 16 vCPUs (AMD EPYC)"}, {"method": "SCAN", "program": "VASP 6.6.1", "values": {"volume": 21.88, "a": 8.149, "c": 6.086}, "minus_measured": {"volume": -0.47, "a": -0.051, "c": -0.056}, "volume_above_measured_percent": -2.1}], "hybrid functionals": [{"method": "B3LYP", "program": "our DFT code", "values": {"volume": 23.18, "a": 8.273, "c": 6.256}, "minus_measured": {"volume": 0.83, "a": 0.073, "c": 0.114}, "volume_above_measured_percent": 3.7, "vCPU_hours": 5.2, "longest_run": "Our DFT code, B3LYP relaxation (16 atoms, 36 k-points, 5 steps): 15 min on 16 vCPUs (Intel Xeon)"}, {"method": "HSE06", "program": "our DFT code", "values": {"volume": 22.64, "a": 8.231, "c": 6.174}, "minus_measured": {"volume": 0.29, "a": 0.031, "c": 0.032}, "volume_above_measured_percent": 1.3, "vCPU_hours": 2.5, "longest_run": "Our DFT code, HSE06 relaxation (16 atoms, 36 k-points, 5 steps): 5.2 min on 16 vCPUs (AMD EPYC)"}, {"method": "HSE06", "program": "VASP 6.6.1", "values": {"volume": 22.65, "a": 8.232, "c": 6.176}, "minus_measured": {"volume": 0.3, "a": 0.032, "c": 0.034}, "volume_above_measured_percent": 1.3}, {"method": "HSE06+D3", "program": "our DFT code", "values": {"volume": 21.55, "a": 8.117, "c": 6.042}, "minus_measured": {"volume": -0.8, "a": -0.083, "c": -0.1}, "volume_above_measured_percent": -3.6, "vCPU_hours": 3.6, "longest_run": "Our DFT code, HSE06+D3 relaxation (16 atoms, 36 k-points, 5 steps): 9.1 min on 16 vCPUs (Intel Xeon)"}, {"method": "HSEsol", "program": "our DFT code", "values": {"volume": 22.04, "a": 8.166, "c": 6.105}, "minus_measured": {"volume": -0.31, "a": -0.034, "c": -0.037}, "volume_above_measured_percent": -1.4, "vCPU_hours": 2.6, "longest_run": "Our DFT code, HSEsol relaxation (16 atoms, 36 k-points, 4 steps): 5.5 min on 16 vCPUs (AMD EPYC)"}, {"method": "PBE0", "program": "our DFT code", "values": {"volume": 22.59, "a": 8.226, "c": 6.168}, "minus_measured": {"volume": 0.24, "a": 0.026, "c": 0.026}, "volume_above_measured_percent": 1.1, "vCPU_hours": 2.8, "longest_run": "Our DFT code, PBE0 relaxation (16 atoms, 36 k-points, 5 steps): 6.5 min on 16 vCPUs (AMD EPYC)"}, {"method": "r²SCAN0", "program": "our DFT code", "values": {"volume": 22.5, "a": 8.215, "c": 6.161}, "minus_measured": {"volume": 0.15, "a": 0.015, "c": 0.019}, "volume_above_measured_percent": 0.7, "vCPU_hours": 3.1, "longest_run": "Our DFT code, r²SCAN0 relaxation (16 atoms, 36 k-points, 4 steps): 7.5 min on 16 vCPUs (Intel Xeon)"}, {"method": "r²SCANh", "program": "our DFT code", "values": {"volume": 22.36, "a": 8.201, "c": 6.142}, "minus_measured": {"volume": 0.01, "a": 0.001, "c": 0.0}, "volume_above_measured_percent": 0.0, "vCPU_hours": 2.2, "longest_run": "Our DFT code, r²SCANh relaxation (16 atoms, 36 k-points, 4 steps): 4.3 min on 16 vCPUs (AMD EPYC)"}]}, "without_a_value": [{"methods": ["revTPSS in VASP"], "why": "Our set-up doesn't run it."}, {"methods": ["r²SCAN-L in VASP"], "why": "Our set-up doesn't run it."}]}